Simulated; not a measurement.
{"formula": "Co2FeGe", "space_group": "Fm-3m", "property": "formation and cohesive energy", "units": {"formation energy": "eV per atom", "cohesive energy": "eV per atom"}, "notes": ["A measured enthalpy of formation is usually for about 298 K, and from the elements in their standard states. It includes zero-point motion and the heat that the compound and its elements take up from 0 K, which a calculated formation energy leaves out.", "The starting structure is a calculated one from the Materials Project, with 4 atoms in the primitive cell.", "Each ground state has the lowest of a few collinear magnetic orders, which needn't be the real crystal's.", "A method without structure_from relaxed the crystal itself. Its time sums all of its runs on this crystal, with any search of magnetic orders. A method with structure_from starts from that ground state, whose runs its time leaves out, and so does one with relaxed_again_from, which then relaxes the crystal by its own method. Runs on elements and free atoms, which many crystals share, are mostly left out too. Machines differ, so like runs' times can differ severalfold. K-points are counted before symmetry."], "measured": [{"quantity": "enthalpy of formation", "value": -0.12, "conditions": "give or take 0.022, at 298 K, by direct synthesis calorimetry, taken here to be of the form with space group Fm-3m", "source": "Yin et al., 2013"}, {"quantity": "cohesive energy", "value": 4.38, "conditions": "as an enthalpy, which we made from the first enthalpy of formation above and the elements' measured enthalpies of atomisation at 298 K", "source": "for the elements, McBride et al., NASA Glenn Coefficients for Calculating Thermodynamic Properties of Individual Species, 2002; Cox et al., CODATA Key Values for Thermodynamics, 1989", "remark": "Vibrations, and the free atoms' spin–orbit coupling, usually put such a value below the cohesive energy that is calculated without them, most of all with light or with heavy elements."}], "calculated": {"learned potentials": [{"method": "MACE-MPA-0 (a learned potential that was trained on PBE), at its own relaxed structure and not DFT's", "program": "UPET 0.3.1; MACE 0.3.16; ASE 3.30", "values": {"formation energy": -0.163}, "minus_measured": {"formation energy": -0.043}, "vCPU_hours": 0.42, "longest_run": "The learned potentials MACE-MPA-0, PET-MAD, PET-OMat and PET-OMATPES, relaxation in each (12 atoms): 38 s on 4 vCPUs (AMD EPYC)", "time_is_shared_with": ["PET-OMATPES", "PET-OMat"]}, {"method": "PET-OMat (a learned potential that was trained on PBE), at its own relaxed structure and not DFT's", "program": "UPET 0.3.1; MACE 0.3.16; ASE 3.30", "values": {"formation energy": -0.167}, "minus_measured": {"formation energy": -0.047}, "vCPU_hours": 0.42, "longest_run": "The learned potentials MACE-MPA-0, PET-MAD, PET-OMat and PET-OMATPES, relaxation in each (12 atoms): 38 s on 4 vCPUs (AMD EPYC)", "time_is_shared_with": ["PET-OMATPES", "MACE-MPA-0"]}, {"method": "PET-OMATPES (a learned potential that was trained on r²SCAN), at its own relaxed structure and not DFT's", "program": "UPET 0.3.1; MACE 0.3.16; ASE 3.30", "values": {"formation energy": -0.225}, "minus_measured": {"formation energy": -0.105}, "vCPU_hours": 0.42, "longest_run": "The learned potentials MACE-MPA-0, PET-MAD, PET-OMat and PET-OMATPES, relaxation in each (12 atoms): 38 s on 4 vCPUs (AMD EPYC)", "time_is_shared_with": ["PET-OMat", "MACE-MPA-0"], "notes_on_the_results": {"notes": ["In our tests against r²SCAN, PET-OMATPES's formation energies were typically 0.1 eV too high for each Fe (with a scatter of 0.15) and 0.1 eV too low for each Co (with a scatter of 0.1)."]}}], "the local density approximation": [{"method": "LDA", "program": "our DFT code", "notes": ["Its PAW files were made for PBE, and in tests two programs' LDA formation energies typically differed by 0.01 eV per atom, and by 0.02 in oxides."], "values": {"formation energy": -0.128}, "minus_measured": {"formation energy": -0.008}, "magnetic_order": "ferromagnetic", "vCPU_hours": 0.39, "longest_run": "Our DFT code, LDA relaxation (16 atoms, 210 k-points, spin-polarised, 9 steps): 21 s on 16 vCPUs (Intel Xeon)"}], "GGAs": [{"method": "AM05", "program": "VASP 6.6.1", "values": {"formation energy": -0.181}, "minus_measured": {"formation energy": -0.061}, "magnetic_order": "ferromagnetic", "notes_on_the_results": {"notes": ["Its formation energy is from ferromagnetic hcp Co (space group P6_3/mmc), hcp Fe (space group P6_3/mmc, antiferromagnetic in AM05, unlike the real metal; AM05 puts this form 46 meV per atom lower than bcc Fe) and Ge (space group Fd-3m)."]}}, {"method": "BLYP", "program": "our DFT code", "values": {"formation energy": -0.019}, "minus_measured": {"formation energy": 0.101}, "magnetic_order": "ferromagnetic", "vCPU_hours": 0.39, "longest_run": "Our DFT code, BLYP single point (4 atoms, 9×9×9 k-mesh, spin-polarised, light settings): 28 s on 4 vCPUs (Intel Xeon)"}, {"method": "PBE", "program": "VASP 6.6.1", "values": {"formation energy": -0.153}, "minus_measured": {"formation energy": -0.033}, "magnetic_order": "ferromagnetic"}, {"method": "PBE", "program": "our DFT code", "values": {"formation energy": -0.155}, "minus_measured": {"formation energy": -0.035}, "magnetic_order": "ferromagnetic", "vCPU_hours": 0.33, "longest_run": "Our DFT code, PBE relaxation (16 atoms, 210 k-points, spin-polarised, 8 steps): 16 s on 16 vCPUs (AMD EPYC)"}, {"method": "PBEsol", "program": "our DFT code", "values": {"formation energy": -0.176}, "minus_measured": {"formation energy": -0.056}, "magnetic_order": "ferromagnetic", "vCPU_hours": 0.32, "longest_run": "Our DFT code, PBEsol single point (8 atoms, 512 k-points, spin-polarised, light settings): 31 s on 4 vCPUs (Intel Xeon)", "notes_on_the_results": {"notes": ["Its formation energy is from ferromagnetic hcp Co (space group P6_3/mmc), hcp Fe (space group P6_3/mmc, antiferromagnetic in PBEsol, unlike the real metal; PBEsol puts this form 37 meV per atom lower than bcc Fe) and Ge (space group Fd-3m)."]}}, {"method": "PBEsol", "program": "VASP 6.6.1", "values": {"formation energy": -0.174}, "minus_measured": {"formation energy": -0.054}, "magnetic_order": "ferromagnetic", "notes_on_the_results": {"notes": ["Its formation energy is from ferromagnetic hcp Co (space group P6_3/mmc), hcp Fe (space group P6_3/mmc, antiferromagnetic in PBEsol, unlike the real metal; PBEsol puts this form 36 meV per atom lower than bcc Fe) and Ge (space group Fd-3m)."]}}, {"method": "revPBE", "program": "our DFT code", "values": {"formation energy": -0.152}, "minus_measured": {"formation energy": -0.032}, "magnetic_order": "ferromagnetic", "vCPU_hours": 0.3, "longest_run": "Our DFT code, revPBE single point (16 atoms, 216 k-points, spin-polarised, light settings): 18 s on 4 vCPUs (Intel Xeon)"}, {"method": "RPBE", "program": "our DFT code", "values": {"formation energy": -0.151}, "minus_measured": {"formation energy": -0.031}, "magnetic_order": "ferromagnetic", "vCPU_hours": 0.39, "longest_run": "Our DFT code, RPBE single point (8 atoms, 432 k-points, spin-polarised, light settings): 39 s on 4 vCPUs (AMD EPYC)"}], "GGAs with dispersion forces": [{"method": "BEEF-vdW", "program": "VASP 6.6.1", "values": {"formation energy": -0.154}, "minus_measured": {"formation energy": -0.034}, "magnetic_order": "ferromagnetic"}, {"method": "optB88-vdW", "program": "VASP 6.6.1", "values": {"formation energy": -0.114}, "minus_measured": {"formation energy": 0.006}, "magnetic_order": "ferromagnetic"}, {"method": "PBE+D3", "program": "our DFT code", "values": {"formation energy": -0.202}, "minus_measured": {"formation energy": -0.082}, "magnetic_order": "ferromagnetic", "vCPU_hours": 0.29, "longest_run": "Our DFT code, PBE+D3 single point (8 atoms, 432 k-points, spin-polarised, light settings): 25 s on 4 vCPUs (Intel Xeon)"}, {"method": "rev-vdW-DF2", "program": "VASP 6.6.1", "values": {"formation energy": -0.143}, "minus_measured": {"formation energy": -0.023}, "magnetic_order": "ferromagnetic"}, {"method": "revPBE+D3", "program": "our DFT code", "values": {"formation energy": -0.242}, "minus_measured": {"formation energy": -0.122}, "magnetic_order": "ferromagnetic", "vCPU_hours": 0.34, "longest_run": "Our DFT code, revPBE+D3 single point (16 atoms, 256 k-points, spin-polarised, light settings): 24 s on 4 vCPUs (Intel Xeon)"}, {"method": "rVV10", "program": "VASP 6.6.1", "values": {"formation energy": -0.098}, "minus_measured": {"formation energy": 0.022}, "magnetic_order": "ferromagnetic"}, {"method": "vdW-DF-cx", "program": "VASP 6.6.1", "values": {"formation energy": -0.176}, "minus_measured": {"formation energy": -0.056}, "magnetic_order": "ferromagnetic"}, {"method": "vdW-DF2", "program": "VASP 6.6.1", "values": {"formation energy": 0.015}, "minus_measured": {"formation energy": 0.135}, "magnetic_order": "ferromagnetic"}, {"method": "vdW-DF3-opt2", "program": "VASP 6.6.1", "values": {"formation energy": -0.144}, "minus_measured": {"formation energy": -0.024}, "magnetic_order": "ferromagnetic"}, {"method": "BEEF-vdW, with its ensemble's spread", "program": "VASP 6.6.1", "relaxed_again_from": "r²SCAN", "magnetic_order_of_its_ground_state": "ferromagnetic", "uncertainty_of_the_calculation": {"formation energy": 0.1}, "values": {"formation energy": -0.154}, "minus_measured": {"formation energy": -0.034}}], "meta-GGAs": [{"method": "LAK", "program": "VASP 6.6.1", "values": {"formation energy": -0.141}, "minus_measured": {"formation energy": -0.021}, "magnetic_order": "ferromagnetic"}, {"method": "MS2", "program": "VASP 6.6.1", "notes": ["In our tests on magnetic metals, MS2's runs in VASP on one structure settled in states up to 0.17 eV per atom apart."], "values": {"formation energy": -0.26}, "minus_measured": {"formation energy": -0.14}, "magnetic_order": "ferromagnetic", "notes_on_the_results": {"notes": ["Its formation energy is from ferromagnetic fcc Co (space group Fm-3m, not its usual form), ferromagnetic bcc Fe (space group Im-3m) and Ge (space group Fd-3m)."]}}, {"method": "OFR2", "program": "VASP 6.6.1", "notes": ["In our tests this functional took one or more elements, which it isn't run on, to energies that seem too low by over 0.1 eV per atom. A compound could do the same."], "values": {"formation energy": -0.18}, "minus_measured": {"formation energy": -0.06}, "magnetic_order": "ferromagnetic"}, {"method": "revTPSS", "program": "VASP 6.6.1", "notes": ["In our tests this functional took one or more elements, which it isn't run on, to energies that seem too low by over 0.1 eV per atom. A compound could do the same."], "values": {"formation energy": -0.254}, "minus_measured": {"formation energy": -0.134}, "magnetic_order": "ferromagnetic"}, {"method": "r²SCAN", "program": "our DFT code", "values": {"formation energy": -0.205, "cohesive energy": 4.7}, "minus_measured": {"formation energy": -0.085, "cohesive energy": 0.32}, "magnetic_order": "ferromagnetic", "vCPU_hours": 0.74, "H100_GPU_hours": 0.0013, "longest_run": "Our DFT code, r²SCAN single point (8 atoms, 432 k-points, spin-polarised, light settings): 4.7 min on 4 vCPUs (Intel Xeon)", "notes_on_the_results": {"notes": ["Its formation energy is from ferromagnetic fcc Co (space group Fm-3m, lower in r²SCAN than its usual form), ferromagnetic bcc Fe (space group Im-3m) and Ge (space group Fd-3m)."]}}, {"method": "r²SCAN", "program": "VASP 6.6.1", "values": {"formation energy": -0.209, "cohesive energy": 4.69}, "minus_measured": {"formation energy": -0.089, "cohesive energy": 0.31}, "magnetic_order": "ferromagnetic", "notes_on_the_results": {"notes": ["Its formation energy is from ferromagnetic fcc Co (space group Fm-3m, lower in r²SCAN than its usual form), ferromagnetic bcc Fe (space group Im-3m) and Ge (space group Fd-3m)."]}}, {"method": "r²SCAN", "program": "ABINIT 10.8.3", "values": {"formation energy": -0.199}, "minus_measured": {"formation energy": -0.079}, "magnetic_order": "ferromagnetic", "notes_on_the_results": {"notes": ["Its formation energy is from ferromagnetic fcc Co (space group Fm-3m, lower in r²SCAN than its usual form), ferromagnetic bcc Fe (space group Im-3m) and Ge (space group Fd-3m)."]}}, {"method": "r²SCAN+D3", "program": "our DFT code", "values": {"formation energy": -0.231}, "minus_measured": {"formation energy": -0.111}, "magnetic_order": "ferromagnetic", "vCPU_hours": 0.75, "longest_run": "Our DFT code, r²SCAN+D3 single point (8 atoms, 432 k-points, spin-polarised, light settings): 1.9 min on 4 vCPUs (AMD EPYC)"}, {"method": "r²SCAN+D4", "program": "our DFT code", "values": {"formation energy": -0.223}, "minus_measured": {"formation energy": -0.103}, "magnetic_order": "ferromagnetic", "vCPU_hours": 0.56, "longest_run": "Our DFT code, r²SCAN+D4 single point (8 atoms, 432 k-points, spin-polarised, light settings): 1.8 min on 4 vCPUs (AMD EPYC)"}, {"method": "r²SCAN+rVV10", "program": "our DFT code", "values": {"formation energy": -0.224, "cohesive energy": 4.97}, "minus_measured": {"formation energy": -0.104, "cohesive energy": 0.59}, "magnetic_order": "ferromagnetic", "vCPU_hours": 0.58, "longest_run": "Our DFT code, r²SCAN+rVV10 single point (8 atoms, 432 k-points, spin-polarised, light settings): 65 s on 4 vCPUs (AMD EPYC)", "notes_on_the_results": {"notes": ["Its formation energy is from ferromagnetic fcc Co (space group Fm-3m, lower in r²SCAN+rVV10 than its usual form), ferromagnetic bcc Fe (space group Im-3m) and Ge (space group Fd-3m)."]}}], "hybrid functionals": [{"method": "B3LYP", "program": "our DFT code", "values": {"formation energy": -0.161}, "minus_measured": {"formation energy": -0.041}, "magnetic_order": "ferromagnetic", "vCPU_hours": 8.8, "H100_GPU_hours": 0.0013, "longest_run": "Our DFT code, B3LYP relaxation (8 atoms, 256 k-points, spin-polarised, 6 steps): 11 min on 16 vCPUs (AMD EPYC)"}, {"method": "HSE06", "program": "our DFT code", "values": {"formation energy": -0.295}, "minus_measured": {"formation energy": -0.175}, "magnetic_order": "ferromagnetic", "vCPU_hours": 4.8, "H100_GPU_hours": 0.0013, "longest_run": "Our DFT code, HSE06 relaxation (8 atoms, 256 k-points, spin-polarised, 5 steps): 7.3 min on 16 vCPUs (AMD EPYC)"}, {"method": "HSE06+D3", "program": "our DFT code", "values": {"formation energy": -0.374}, "minus_measured": {"formation energy": -0.254}, "magnetic_order": "ferromagnetic", "vCPU_hours": 3.9, "longest_run": "Our DFT code, HSE06+D3 relaxation (8 atoms, 256 k-points, spin-polarised, 4 steps): 4.5 min on 16 vCPUs (AMD EPYC)"}, {"method": "HSEsol", "program": "our DFT code", "values": {"formation energy": -0.335}, "minus_measured": {"formation energy": -0.215}, "magnetic_order": "ferromagnetic", "vCPU_hours": 5.1, "H100_GPU_hours": 0.0013, "longest_run": "Our DFT code, HSEsol relaxation (8 atoms, 256 k-points, spin-polarised, 4 steps): 6.2 min on 16 vCPUs (AMD EPYC)"}, {"method": "PBE0", "program": "our DFT code", "values": {"formation energy": -0.31}, "minus_measured": {"formation energy": -0.19}, "magnetic_order": "ferromagnetic", "vCPU_hours": 7.8, "H100_GPU_hours": 0.0013, "longest_run": "Our DFT code, PBE0 relaxation (8 atoms, 256 k-points, spin-polarised, 5 steps): 11 min on 16 vCPUs (AMD EPYC)"}, {"method": "r²SCAN0", "program": "our DFT code", "values": {"formation energy": -0.285}, "minus_measured": {"formation energy": -0.165}, "magnetic_order": "ferromagnetic", "vCPU_hours": 9.4, "H100_GPU_hours": 0.0013, "longest_run": "Our DFT code, r²SCAN0 relaxation (8 atoms, 256 k-points, spin-polarised, 7 steps): 13 min on 16 vCPUs (AMD EPYC)", "notes_on_the_results": {"notes": ["Its formation energy is from hcp Co (space group P6_3/mmc, antiferromagnetic in the lowest state that our search found in r²SCAN0, unlike the real metal), ferromagnetic bcc Fe (space group Im-3m) and Ge (space group Fd-3m)."]}}, {"method": "r²SCANh", "program": "our DFT code", "values": {"formation energy": -0.248}, "minus_measured": {"formation energy": -0.128}, "magnetic_order": "ferromagnetic", "vCPU_hours": 5.0, "H100_GPU_hours": 0.0013, "longest_run": "Our DFT code, r²SCANh relaxation (8 atoms, 256 k-points, spin-polarised, 4 steps): 8.5 min on 16 vCPUs (Intel Xeon)"}], "the RPA": [{"method": "RPA", "program": "VASP 6.6.1", "structure_from": "r²SCAN", "magnetic_order_of_its_ground_state": "ferromagnetic", "qualified_as": {"formation energy": "from ferromagnetic hcp Co"}, "uncertainty_of_the_calculation": {"formation energy": 0.06, "cohesive energy": 0.35}, "notes": ["In our two tests on magnetic alloys the RPA was no surer than r²SCAN: both came within 0.02 eV per atom of CoPt's measured formation enthalpy, and bound FePt about 0.1 too strongly.", "The RPA's orbitals, r²SCAN's and not PBEsol's, were chosen here partly because they matched measured energies and volumes slightly better, in tests that may have included this crystal."], "values": {"formation energy": -0.15, "cohesive energy": 4.28}, "minus_measured": {"formation energy": -0.03, "cohesive energy": -0.1}}]}, "without_a_value": [{"methods": ["optB86b-vdW in VASP"], "why": "It ran, and gave no value of this that we count. Its report says: Elemental Fe couldn't be calculated in optB86b-vdW, so there is no formation energy."}, {"methods": ["PBE+U in our DFT code"], "why": "Our set-up doesn't run it: PBE+U's Hubbard U and elements' energies were fitted to oxides, and don't hold in an alloy."}, {"methods": ["SCAN in VASP"], "why": "Our set-up doesn't run it."}, {"methods": ["r²SCAN-L in VASP"], "why": "It gave no result. The electrons settled in another state when the bands were calculated."}, {"methods": ["AFQMC on cohesion, on r²SCAN in our DFT code"], "why": "Our set-up doesn't run it: As it's set up here, AFQMC walks closed shells at one k-point, so it takes only an insulator without moments, and this crystal isn't one."}, {"methods": ["diffusion Monte Carlo on cohesion, on r²SCAN in our DFT code"], "why": "Our set-up doesn't run it: As it's set up here, diffusion Monte Carlo takes only an insulator without moments, and this crystal isn't one."}]}